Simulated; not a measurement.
{"formula": "YPO4", "space_group": "I4_1/amd", "property": "cell", "units": {"volume": "Å³ per atom", "a": "Å", "c": "Å"}, "notes": ["The measured volume is a single paper's, mostly at room temperature, and other papers' can differ from it by 1 or 2%.", "A calculated cell leaves out zero-point and thermal expansion, unless its method names them.", "The starting structure is a measured one from the Crystallography Open Database, with 12 atoms in the primitive cell.", "A method without structure_from relaxed the crystal itself. Its time sums all of its runs on this crystal, with any search of magnetic orders. A method with structure_from starts from that ground state, whose runs its time leaves out, and so does one with relaxed_again_from, which then relaxes the crystal by its own method. Runs on elements and free atoms, which many crystals share, are mostly left out too. Machines differ, so like runs' times can differ severalfold. K-points are counted before symmetry."], "measured": [{"quantity": "volume", "value": 11.88, "conditions": "at an unlisted temperature", "source": "Milligan et al., Inorganica Chimica Acta 60, 39, 1982; COD 1530427"}, {"quantity": "a", "value": 6.882, "conditions": "at an unlisted temperature", "source": "Milligan et al., Inorganica Chimica Acta 60, 39, 1982; COD 1530427"}, {"quantity": "c", "value": 6.018, "conditions": "at an unlisted temperature", "source": "Milligan et al., Inorganica Chimica Acta 60, 39, 1982; COD 1530427"}], "calculated": {"the local density approximation": [{"method": "LDA", "program": "our DFT code", "values": {"volume": 11.53, "a": 6.812, "c": 5.961}, "minus_measured": {"volume": -0.35, "a": -0.07, "c": -0.057}, "volume_above_measured_percent": -2.9, "vCPU_hours": 0.03, "longest_run": "Our DFT code, LDA relaxation (12 atoms, 4×4×4 k-mesh, 7 steps): 8 s on 4 vCPUs (AMD EPYC)"}], "GGAs": [{"method": "BLYP", "program": "our DFT code", "values": {"volume": 12.57, "a": 7.026, "c": 6.11}, "minus_measured": {"volume": 0.69, "a": 0.144, "c": 0.092}, "volume_above_measured_percent": 5.8, "vCPU_hours": 0.031, "longest_run": "Our DFT code, BLYP single point with band energies (12 atoms, 4×4×4 k-mesh, bands at 24 k-points): 6 s on 4 vCPUs (AMD EPYC)"}, {"method": "PBE", "program": "VASP 6.6.1", "values": {"volume": 12.27, "a": 6.975, "c": 6.052}, "minus_measured": {"volume": 0.39, "a": 0.093, "c": 0.034}, "volume_above_measured_percent": 3.3}, {"method": "PBE", "program": "our DFT code", "values": {"volume": 12.28, "a": 6.976, "c": 6.055}, "minus_measured": {"volume": 0.4, "a": 0.094, "c": 0.037}, "volume_above_measured_percent": 3.4, "vCPU_hours": 0.037, "longest_run": "Our DFT code, PBE relaxation (12 atoms, 4×4×4 k-mesh, 6 steps): 7 s on 4 vCPUs (AMD EPYC)"}, {"method": "PBEsol", "program": "our DFT code", "values": {"volume": 11.87, "a": 6.891, "c": 6.002}, "minus_measured": {"volume": -0.01, "a": 0.009, "c": -0.016}, "volume_above_measured_percent": 0.0, "vCPU_hours": 0.037, "longest_run": "Our DFT code, PBEsol relaxation (12 atoms, 4×4×4 k-mesh, 6 steps): 7 s on 4 vCPUs (AMD EPYC)"}, {"method": "PBEsol", "program": "VASP 6.6.1", "values": {"volume": 11.87, "a": 6.891, "c": 6.001}, "minus_measured": {"volume": -0.01, "a": 0.009, "c": -0.017}, "volume_above_measured_percent": 0.0}, {"method": "revPBE", "program": "our DFT code", "values": {"volume": 12.56, "a": 7.045, "c": 6.074}, "minus_measured": {"volume": 0.68, "a": 0.163, "c": 0.056}, "volume_above_measured_percent": 5.8, "vCPU_hours": 0.032, "longest_run": "Our DFT code, revPBE single point with band energies (12 atoms, 4×4×4 k-mesh, bands at 28 k-points): 6 s on 4 vCPUs (AMD EPYC)"}, {"method": "RPBE", "program": "our DFT code", "values": {"volume": 12.66, "a": 7.069, "c": 6.082}, "minus_measured": {"volume": 0.78, "a": 0.187, "c": 0.064}, "volume_above_measured_percent": 6.6, "vCPU_hours": 0.029, "longest_run": "Our DFT code, RPBE relaxation (12 atoms, 4×4×4 k-mesh, 7 steps): 5 s on 4 vCPUs (AMD EPYC)"}], "GGAs with dispersion forces": [{"method": "BEEF-vdW", "program": "VASP 6.6.1", "values": {"volume": 12.34, "a": 6.985, "c": 6.071}, "minus_measured": {"volume": 0.46, "a": 0.103, "c": 0.053}, "volume_above_measured_percent": 3.9}, {"method": "optB86b-vdW", "program": "VASP 6.6.1", "values": {"volume": 12.01, "a": 6.907, "c": 6.042}, "minus_measured": {"volume": 0.13, "a": 0.025, "c": 0.024}, "volume_above_measured_percent": 1.1}, {"method": "PBE+D3", "program": "our DFT code", "values": {"volume": 12.02, "a": 6.91, "c": 6.04}, "minus_measured": {"volume": 0.14, "a": 0.028, "c": 0.022}, "volume_above_measured_percent": 1.2, "vCPU_hours": 0.038, "longest_run": "Our DFT code, PBE+D3 single point with band energies (12 atoms, 4×4×4 k-mesh, bands at 61 k-points): 11 s on 4 vCPUs (AMD EPYC)"}, {"method": "rev-vdW-DF2", "program": "VASP 6.6.1", "values": {"volume": 12.03, "a": 6.911, "c": 6.047}, "minus_measured": {"volume": 0.15, "a": 0.029, "c": 0.029}, "volume_above_measured_percent": 1.3}, {"method": "revPBE+D3", "program": "our DFT code", "values": {"volume": 12.02, "a": 6.904, "c": 6.052}, "minus_measured": {"volume": 0.14, "a": 0.022, "c": 0.034}, "volume_above_measured_percent": 1.2, "vCPU_hours": 0.036, "longest_run": "Our DFT code, revPBE+D3 relaxation (12 atoms, 4×4×4 k-mesh, 6 steps): 7 s on 4 vCPUs (AMD EPYC)"}, {"method": "rVV10", "program": "VASP 6.6.1", "values": {"volume": 12.26, "a": 6.944, "c": 6.101}, "minus_measured": {"volume": 0.38, "a": 0.062, "c": 0.083}, "volume_above_measured_percent": 3.2}, {"method": "vdW-DF-cx", "program": "VASP 6.6.1", "values": {"volume": 11.94, "a": 6.896, "c": 6.025}, "minus_measured": {"volume": 0.06, "a": 0.014, "c": 0.007}, "volume_above_measured_percent": 0.5}, {"method": "vdW-DF2", "program": "VASP 6.6.1", "values": {"volume": 12.63, "a": 7.013, "c": 6.165}, "minus_measured": {"volume": 0.75, "a": 0.131, "c": 0.147}, "volume_above_measured_percent": 6.4}, {"method": "vdW-DF3-opt2", "program": "VASP 6.6.1", "values": {"volume": 11.98, "a": 6.899, "c": 6.041}, "minus_measured": {"volume": 0.1, "a": 0.017, "c": 0.023}, "volume_above_measured_percent": 0.9}], "meta-GGAs": [{"method": "LAK", "program": "VASP 6.6.1", "values": {"volume": 12.13, "a": 6.931, "c": 6.062}, "minus_measured": {"volume": 0.25, "a": 0.049, "c": 0.044}, "volume_above_measured_percent": 2.2}, {"method": "MS2", "program": "VASP 6.6.1", "values": {"volume": 11.94, "a": 6.905, "c": 6.012}, "minus_measured": {"volume": 0.06, "a": 0.023, "c": -0.006}, "volume_above_measured_percent": 0.6}, {"method": "revTPSS", "program": "VASP 6.6.1", "values": {"volume": 12.08, "a": 6.935, "c": 6.031}, "minus_measured": {"volume": 0.2, "a": 0.053, "c": 0.013}, "volume_above_measured_percent": 1.8}, {"method": "r²SCAN", "program": "our DFT code", "values": {"volume": 11.97, "a": 6.904, "c": 6.026}, "minus_measured": {"volume": 0.09, "a": 0.022, "c": 0.008}, "volume_above_measured_percent": 0.8, "vCPU_hours": 0.04, "longest_run": "Our DFT code, r²SCAN single point with band energies (12 atoms, 4×4×4 k-mesh, bands at 61 k-points): 8 s on 4 vCPUs (AMD EPYC)"}, {"method": "r²SCAN", "program": "VASP 6.6.1", "values": {"volume": 11.96, "a": 6.903, "c": 6.024}, "minus_measured": {"volume": 0.08, "a": 0.021, "c": 0.006}, "volume_above_measured_percent": 0.7}, {"method": "r²SCAN", "program": "ABINIT 10.8.3", "values": {"volume": 11.96, "a": 6.9, "c": 6.028}, "minus_measured": {"volume": 0.08, "a": 0.018, "c": 0.01}, "volume_above_measured_percent": 0.7}, {"method": "r²SCAN+D3", "program": "our DFT code", "values": {"volume": 11.86, "a": 6.879, "c": 6.017}, "minus_measured": {"volume": -0.02, "a": -0.003, "c": -0.001}, "volume_above_measured_percent": -0.1, "vCPU_hours": 0.034, "longest_run": "Our DFT code, r²SCAN+D3 single point with band energies (12 atoms, 4×4×4 k-mesh, bands at 31 k-points): 6 s on 4 vCPUs (AMD EPYC)"}, {"method": "r²SCAN+D4", "program": "our DFT code", "values": {"volume": 11.88, "a": 6.882, "c": 6.017}, "minus_measured": {"volume": 0.0, "a": 0.0, "c": -0.001}, "volume_above_measured_percent": 0.0, "vCPU_hours": 0.034, "longest_run": "Our DFT code, r²SCAN+D4 single point with band energies (12 atoms, 4×4×4 k-mesh, bands at 31 k-points): 6 s on 4 vCPUs (AMD EPYC)"}, {"method": "r²SCAN+rVV10", "program": "our DFT code", "values": {"volume": 11.86, "a": 6.876, "c": 6.02}, "minus_measured": {"volume": -0.02, "a": -0.006, "c": 0.002}, "volume_above_measured_percent": -0.1, "vCPU_hours": 0.043, "longest_run": "Our DFT code, r²SCAN+rVV10 relaxation (12 atoms, 4×4×4 k-mesh, 6 steps): 8 s on 4 vCPUs (AMD EPYC)"}, {"method": "SCAN", "program": "VASP 6.6.1", "values": {"volume": 11.9, "a": 6.889, "c": 6.016}, "minus_measured": {"volume": 0.02, "a": 0.007, "c": -0.002}, "volume_above_measured_percent": 0.2}], "hybrid functionals": [{"method": "B3LYP", "program": "our DFT code", "values": {"volume": 12.21, "a": 6.956, "c": 6.059}, "minus_measured": {"volume": 0.33, "a": 0.074, "c": 0.041}, "volume_above_measured_percent": 2.9, "vCPU_hours": 0.17, "longest_run": "Our DFT code, B3LYP relaxation (12 atoms, 3×3×3 k-mesh, 6 steps): 14 s on 16 vCPUs (AMD EPYC)"}, {"method": "HSE06", "program": "our DFT code", "values": {"volume": 11.96, "a": 6.913, "c": 6.007}, "minus_measured": {"volume": 0.08, "a": 0.031, "c": -0.011}, "volume_above_measured_percent": 0.7, "vCPU_hours": 0.16, "longest_run": "Our DFT code, HSE06 relaxation (12 atoms, 3×3×3 k-mesh, 5 steps): 19 s on 16 vCPUs (Intel Xeon)"}, {"method": "HSE06", "program": "VASP 6.6.1", "values": {"volume": 11.95, "a": 6.91, "c": 6.006}, "minus_measured": {"volume": 0.07, "a": 0.028, "c": -0.012}, "volume_above_measured_percent": 0.6}, {"method": "HSE06+D3", "program": "our DFT code", "values": {"volume": 11.7, "a": 6.849, "c": 5.987}, "minus_measured": {"volume": -0.18, "a": -0.033, "c": -0.031}, "volume_above_measured_percent": -1.5, "vCPU_hours": 0.26, "longest_run": "Our DFT code, HSE06 single point with band energies (12 atoms, 32 k-points, bands at 2 k-points): 28 s on 16 vCPUs (Intel Xeon)"}, {"method": "HSEsol", "program": "our DFT code", "values": {"volume": 11.68, "a": 6.852, "c": 5.973}, "minus_measured": {"volume": -0.2, "a": -0.03, "c": -0.045}, "volume_above_measured_percent": -1.6, "vCPU_hours": 0.22, "longest_run": "Our DFT code, HSEsol relaxation (12 atoms, 3×3×3 k-mesh, 5 steps): 26 s on 16 vCPUs (AMD EPYC)"}, {"method": "PBE0", "program": "our DFT code", "values": {"volume": 11.95, "a": 6.91, "c": 6.008}, "minus_measured": {"volume": 0.07, "a": 0.028, "c": -0.01}, "volume_above_measured_percent": 0.7, "vCPU_hours": 0.18, "longest_run": "Our DFT code, PBE0 relaxation (12 atoms, 3×3×3 k-mesh, 5 steps): 17 s on 16 vCPUs (AMD EPYC)"}, {"method": "r²SCAN0", "program": "our DFT code", "values": {"volume": 11.8, "a": 6.871, "c": 5.997}, "minus_measured": {"volume": -0.08, "a": -0.011, "c": -0.021}, "volume_above_measured_percent": -0.7, "vCPU_hours": 0.15, "longest_run": "Our DFT code, r²SCAN0 single point with band energies (12 atoms, 32 k-points, bands at 2 k-points): 12 s on 16 vCPUs (Intel Xeon)"}, {"method": "r²SCANh", "program": "our DFT code", "values": {"volume": 11.9, "a": 6.892, "c": 6.012}, "minus_measured": {"volume": 0.02, "a": 0.01, "c": -0.006}, "volume_above_measured_percent": 0.2, "vCPU_hours": 0.21, "longest_run": "Our DFT code, r²SCANh relaxation (12 atoms, 3×3×3 k-mesh, 5 steps): 27 s on 16 vCPUs (Intel Xeon)"}]}, "without_a_value": [{"methods": ["AM05 in VASP"], "why": "Our set-up doesn't run it."}, {"methods": ["optB88-vdW in VASP"], "why": "Our set-up doesn't run it."}, {"methods": ["r²SCAN-L in VASP"], "why": "Our set-up doesn't run it."}, {"methods": ["OFR2 in VASP"], "why": "Our set-up doesn't run it."}]}